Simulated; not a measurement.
{"formula": "K3B6O10Br", "space_group": "R3m", "property": "cell", "units": {"volume": "Å³ per atom", "a": "Å", "c": "Å"}, "notes": ["The measured volume is a single paper's, mostly at room temperature, and other papers' can differ from it by 1 or 2%.", "A calculated cell leaves out zero-point and thermal expansion, unless its method names them.", "The starting structure is a measured one from the Crystallography Open Database, with 20 atoms in the primitive cell.", "A method without structure_from relaxed the crystal itself. Its time sums all of its runs on this crystal, with any search of magnetic orders. A method with structure_from starts from that ground state, whose runs its time leaves out, and so does one with relaxed_again_from, which then relaxes the crystal by its own method. Runs on elements and free atoms, which many crystals share, are mostly left out too. Machines differ, so like runs' times can differ severalfold. K-points are counted before symmetry."], "measured": [{"quantity": "volume", "value": 13.12, "conditions": "at an unlisted temperature", "source": "Xia et al., Journal of Applied Crystallography, 2016; COD 2300613"}, {"quantity": "a", "value": 10.125, "conditions": "at an unlisted temperature", "source": "Xia et al., Journal of Applied Crystallography, 2016; COD 2300613"}, {"quantity": "c", "value": 8.869, "conditions": "at an unlisted temperature", "source": "Xia et al., Journal of Applied Crystallography, 2016; COD 2300613"}], "calculated": {"the local density approximation": [{"method": "LDA", "program": "our DFT code", "values": {"volume": 12.48, "a": 9.977, "c": 8.683}, "minus_measured": {"volume": -0.64, "a": -0.148, "c": -0.186}, "volume_above_measured_percent": -4.9, "vCPU_hours": 0.061, "longest_run": "Our DFT code, LDA single point with band energies (20 atoms, 54 k-points, bands at 50 k-points): 14 s on 4 vCPUs (AMD EPYC)"}], "GGAs": [{"method": "AM05", "program": "VASP 6.6.1", "values": {"volume": 13.39, "a": 10.144, "c": 9.013}, "minus_measured": {"volume": 0.27, "a": 0.019, "c": 0.144}, "volume_above_measured_percent": 2.0}, {"method": "BLYP", "program": "our DFT code", "values": {"volume": 13.98, "a": 10.264, "c": 9.193}, "minus_measured": {"volume": 0.86, "a": 0.139, "c": 0.324}, "volume_above_measured_percent": 6.5, "vCPU_hours": 0.064, "longest_run": "Our DFT code, BLYP single point (20 atoms, 54 k-points, spin-polarised): 13 s on 4 vCPUs (AMD EPYC)"}, {"method": "PBE", "program": "VASP 6.6.1", "values": {"volume": 13.61, "a": 10.201, "c": 9.063}, "minus_measured": {"volume": 0.49, "a": 0.076, "c": 0.194}, "volume_above_measured_percent": 3.7}, {"method": "PBE", "program": "our DFT code", "values": {"volume": 13.63, "a": 10.203, "c": 9.07}, "minus_measured": {"volume": 0.51, "a": 0.078, "c": 0.201}, "volume_above_measured_percent": 3.9, "vCPU_hours": 0.057, "longest_run": "Our DFT code, PBE relaxation (20 atoms, 54 k-points, 7 steps): 12 s on 4 vCPUs (AMD EPYC)"}, {"method": "PBEsol", "program": "our DFT code", "values": {"volume": 13.11, "a": 10.105, "c": 8.895}, "minus_measured": {"volume": -0.01, "a": -0.02, "c": 0.026}, "volume_above_measured_percent": -0.1, "vCPU_hours": 0.058, "longest_run": "Our DFT code, PBEsol single point (20 atoms, 54 k-points, spin-polarised): 15 s on 4 vCPUs (AMD EPYC)"}, {"method": "PBEsol", "program": "VASP 6.6.1", "values": {"volume": 13.11, "a": 10.106, "c": 8.893}, "minus_measured": {"volume": -0.01, "a": -0.019, "c": 0.024}, "volume_above_measured_percent": -0.1}, {"method": "revPBE", "program": "our DFT code", "values": {"volume": 14.14, "a": 10.29, "c": 9.249}, "minus_measured": {"volume": 1.02, "a": 0.165, "c": 0.38}, "volume_above_measured_percent": 7.7, "vCPU_hours": 0.066, "longest_run": "Our DFT code, revPBE relaxation (20 atoms, 54 k-points, 8 steps): 14 s on 4 vCPUs (AMD EPYC)"}, {"method": "RPBE", "program": "our DFT code", "values": {"volume": 14.25, "a": 10.314, "c": 9.284}, "minus_measured": {"volume": 1.13, "a": 0.189, "c": 0.415}, "volume_above_measured_percent": 8.6, "vCPU_hours": 0.067, "longest_run": "Our DFT code, RPBE single point (20 atoms, 54 k-points, spin-polarised): 14 s on 4 vCPUs (AMD EPYC)"}], "GGAs with dispersion forces": [{"method": "BEEF-vdW", "program": "VASP 6.6.1", "values": {"volume": 13.7, "a": 10.24, "c": 9.053}, "minus_measured": {"volume": 0.58, "a": 0.115, "c": 0.184}, "volume_above_measured_percent": 4.4}, {"method": "optB86b-vdW", "program": "VASP 6.6.1", "values": {"volume": 13.09, "a": 10.148, "c": 8.803}, "minus_measured": {"volume": -0.03, "a": 0.023, "c": -0.066}, "volume_above_measured_percent": -0.3}, {"method": "optB88-vdW", "program": "VASP 6.6.1", "values": {"volume": 13.11, "a": 10.157, "c": 8.803}, "minus_measured": {"volume": -0.01, "a": 0.032, "c": -0.066}, "volume_above_measured_percent": -0.1}, {"method": "PBE+D3", "program": "our DFT code", "values": {"volume": 13.21, "a": 10.151, "c": 8.88}, "minus_measured": {"volume": 0.09, "a": 0.026, "c": 0.011}, "volume_above_measured_percent": 0.6, "vCPU_hours": 0.061, "longest_run": "Our DFT code, PBE+D3 single point (20 atoms, 54 k-points, spin-polarised): 12 s on 4 vCPUs (AMD EPYC)"}, {"method": "rev-vdW-DF2", "program": "VASP 6.6.1", "values": {"volume": 13.12, "a": 10.145, "c": 8.83}, "minus_measured": {"volume": 0.0, "a": 0.02, "c": -0.039}, "volume_above_measured_percent": 0.0}, {"method": "revPBE+D3", "program": "our DFT code", "values": {"volume": 13.3, "a": 10.197, "c": 8.861}, "minus_measured": {"volume": 0.18, "a": 0.072, "c": -0.008}, "volume_above_measured_percent": 1.3, "vCPU_hours": 0.063, "longest_run": "Our DFT code, revPBE+D3 single point with band energies (20 atoms, 54 k-points, bands at 39 k-points): 13 s on 4 vCPUs (AMD EPYC)"}, {"method": "rVV10", "program": "VASP 6.6.1", "values": {"volume": 13.21, "a": 10.178, "c": 8.833}, "minus_measured": {"volume": 0.09, "a": 0.053, "c": -0.036}, "volume_above_measured_percent": 0.6}, {"method": "vdW-DF-cx", "program": "VASP 6.6.1", "values": {"volume": 13.13, "a": 10.155, "c": 8.824}, "minus_measured": {"volume": 0.01, "a": 0.03, "c": -0.045}, "volume_above_measured_percent": 0.1}, {"method": "vdW-DF2", "program": "VASP 6.6.1", "values": {"volume": 13.65, "a": 10.264, "c": 8.98}, "minus_measured": {"volume": 0.53, "a": 0.139, "c": 0.111}, "volume_above_measured_percent": 4.0}, {"method": "vdW-DF3-opt2", "program": "VASP 6.6.1", "values": {"volume": 13.01, "a": 10.123, "c": 8.793}, "minus_measured": {"volume": -0.11, "a": -0.002, "c": -0.076}, "volume_above_measured_percent": -0.9}], "meta-GGAs": [{"method": "LAK", "program": "VASP 6.6.1", "values": {"volume": 13.04, "a": 10.109, "c": 8.84}, "minus_measured": {"volume": -0.08, "a": -0.016, "c": -0.029}, "volume_above_measured_percent": -0.7}, {"method": "MS2", "program": "VASP 6.6.1", "values": {"volume": 13.06, "a": 10.095, "c": 8.88}, "minus_measured": {"volume": -0.06, "a": -0.03, "c": 0.011}, "volume_above_measured_percent": -0.5}, {"method": "revTPSS", "program": "VASP 6.6.1", "values": {"volume": 13.41, "a": 10.164, "c": 8.993}, "minus_measured": {"volume": 0.29, "a": 0.039, "c": 0.124}, "volume_above_measured_percent": 2.2}, {"method": "r²SCAN", "program": "our DFT code", "values": {"volume": 13.08, "a": 10.114, "c": 8.859}, "minus_measured": {"volume": -0.04, "a": -0.011, "c": -0.01}, "volume_above_measured_percent": -0.3, "vCPU_hours": 0.12, "longest_run": "Our DFT code, r²SCAN single point (20 atoms, 54 k-points, spin-polarised): 19 s on 4 vCPUs (AMD EPYC)"}, {"method": "r²SCAN", "program": "VASP 6.6.1", "values": {"volume": 13.07, "a": 10.114, "c": 8.856}, "minus_measured": {"volume": -0.05, "a": -0.011, "c": -0.013}, "volume_above_measured_percent": -0.4}, {"method": "r²SCAN", "program": "ABINIT 10.8.3", "values": {"volume": 13.12, "a": 10.124, "c": 8.872}, "minus_measured": {"volume": 0.0, "a": -0.001, "c": 0.003}, "volume_above_measured_percent": 0.0}, {"method": "r²SCAN+D3", "program": "our DFT code", "values": {"volume": 12.9, "a": 10.088, "c": 8.779}, "minus_measured": {"volume": -0.22, "a": -0.037, "c": -0.09}, "volume_above_measured_percent": -1.7, "vCPU_hours": 0.16, "longest_run": "Our DFT code, r²SCAN+D3 single point with band energies (20 atoms, 54 k-points, bands at 44 k-points): 22 s on 16 vCPUs (Intel Xeon)"}, {"method": "r²SCAN+D4", "program": "our DFT code", "values": {"volume": 12.95, "a": 10.095, "c": 8.802}, "minus_measured": {"volume": -0.17, "a": -0.03, "c": -0.067}, "volume_above_measured_percent": -1.3, "vCPU_hours": 0.16, "longest_run": "Our DFT code, r²SCAN+D4 single point with band energies (20 atoms, 54 k-points, bands at 44 k-points): 21 s on 16 vCPUs (Intel Xeon)"}, {"method": "r²SCAN+rVV10", "program": "our DFT code", "values": {"volume": 12.85, "a": 10.089, "c": 8.748}, "minus_measured": {"volume": -0.27, "a": -0.036, "c": -0.121}, "volume_above_measured_percent": -2.1, "vCPU_hours": 0.098, "longest_run": "Our DFT code, r²SCAN+rVV10 single point (20 atoms, 54 k-points, spin-polarised): 18 s on 4 vCPUs (AMD EPYC)"}, {"method": "SCAN", "program": "VASP 6.6.1", "values": {"volume": 12.98, "a": 10.086, "c": 8.84}, "minus_measured": {"volume": -0.14, "a": -0.039, "c": -0.029}, "volume_above_measured_percent": -1.1}], "hybrid functionals": [{"method": "B3LYP", "program": "our DFT code", "values": {"volume": 13.53, "a": 10.166, "c": 9.073}, "minus_measured": {"volume": 0.41, "a": 0.041, "c": 0.204}, "volume_above_measured_percent": 3.1, "vCPU_hours": 0.45, "longest_run": "Our DFT code, B3LYP relaxation (20 atoms, 3×3×3 k-mesh, 6 steps): 65 s on 16 vCPUs (AMD EPYC)"}, {"method": "HSE06", "program": "our DFT code", "values": {"volume": 13.25, "a": 10.109, "c": 8.981}, "minus_measured": {"volume": 0.13, "a": -0.016, "c": 0.112}, "volume_above_measured_percent": 0.9, "vCPU_hours": 0.43, "longest_run": "Our DFT code, r²SCAN single point (20 atoms, 160 k-points): 35 s on 4 vCPUs (Intel Xeon)"}, {"method": "HSE06", "program": "VASP 6.6.1", "values": {"volume": 13.22, "a": 10.101, "c": 8.979}, "minus_measured": {"volume": 0.1, "a": -0.024, "c": 0.11}, "volume_above_measured_percent": 0.8}, {"method": "HSE06+D3", "program": "our DFT code", "values": {"volume": 12.81, "a": 10.054, "c": 8.777}, "minus_measured": {"volume": -0.31, "a": -0.071, "c": -0.092}, "volume_above_measured_percent": -2.4, "vCPU_hours": 0.24, "longest_run": "Our DFT code, HSE06+D3 relaxation (20 atoms, 3×3×3 k-mesh, 5 steps): 19 s on 16 vCPUs (AMD EPYC)"}, {"method": "HSEsol", "program": "our DFT code", "values": {"volume": 12.87, "a": 10.044, "c": 8.84}, "minus_measured": {"volume": -0.25, "a": -0.081, "c": -0.029}, "volume_above_measured_percent": -1.9, "vCPU_hours": 0.63, "longest_run": "Our DFT code, HSEsol relaxation (20 atoms, 3×3×3 k-mesh, 7 steps): 1.7 min on 16 vCPUs (AMD EPYC)"}, {"method": "PBE0", "program": "our DFT code", "values": {"volume": 13.23, "a": 10.108, "c": 8.974}, "minus_measured": {"volume": 0.11, "a": -0.017, "c": 0.105}, "volume_above_measured_percent": 0.8, "vCPU_hours": 0.45, "longest_run": "Our DFT code, PBE0 single point (20 atoms, 3×3×3 k-mesh): 35 s on 16 vCPUs (Intel Xeon)"}, {"method": "r²SCAN0", "program": "our DFT code", "values": {"volume": 12.9, "a": 10.063, "c": 8.826}, "minus_measured": {"volume": -0.22, "a": -0.062, "c": -0.043}, "volume_above_measured_percent": -1.7, "vCPU_hours": 0.29, "longest_run": "Our DFT code, r²SCAN0 relaxation (20 atoms, 3×3×3 k-mesh, 6 steps): 27 s on 16 vCPUs (AMD EPYC)"}, {"method": "r²SCANh", "program": "our DFT code", "values": {"volume": 13.01, "a": 10.094, "c": 8.847}, "minus_measured": {"volume": -0.11, "a": -0.031, "c": -0.022}, "volume_above_measured_percent": -0.9, "vCPU_hours": 0.36, "longest_run": "Our DFT code, r²SCANh relaxation (20 atoms, 3×3×3 k-mesh, 5 steps): 46 s on 16 vCPUs (AMD EPYC)"}]}, "without_a_value": [{"methods": ["r²SCAN-L in VASP"], "why": "Our set-up doesn't run it."}, {"methods": ["OFR2 in VASP"], "why": "Our set-up doesn't run it."}]}